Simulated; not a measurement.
{"formula": "NdB6", "space_group": "Pm-3m", "property": "magnetic order and moments", "units": {"spin moment of Nd": "μB"}, "notes": ["A real order can be non-collinear, or repeat over a longer distance than any of the few arrangements that are calculated.", "An ordered moment that is measured by neutrons includes the orbital part, and in an antiferromagnet is lowered by zero-point fluctuations of the spins, while a calculated one is the spin within a sphere.", "An atom's calculated moment is the spin within a sphere whose radius is about 0.4 of its shortest bond. That isn't what is measured: in an ionic crystal it leaves out part of the ion's spin, a tenth in one test. So no difference from a measured moment is worked out.", "A calculated order is given here only by its sort, so an antiferromagnetic one may have another pattern than the measured one.", "The measured volume is a single paper's, mostly at room temperature, and other papers' can differ from it by 1 or 2%.", "A ground state's magnetic order is among collinear orders.", "A ground state's spin moment of Nd is of the spin within an atomic sphere.", "A hybrid's magnetic order is among a few collinear orders from r²SCAN's search.", "The starting structure is a measured one from the Crystallography Open Database, with 7 atoms in the primitive cell.", "Our PAW files hold the 4f electrons of Nd in the core, as those of a trivalent ion, so its 4f moments and levels are left out unless a method treats that shell by name.", "A method without structure_from relaxed the crystal itself. Its time sums all of its runs on this crystal, with any search of magnetic orders. A method with structure_from starts from that ground state, whose runs its time leaves out, and so does one with relaxed_again_from, which then relaxes the crystal by its own method. Runs on elements and free atoms, which many crystals share, are mostly left out too. Machines differ, so like runs' times can differ severalfold. K-points are counted before symmetry."], "measured": [{"quantity": "magnetic order", "value": "antiferromagnetic", "conditions": "collinear, of type I, with k = (0, 0, 1/2), at low temperature", "source": "quoted by Ramazashvili, arXiv:0809.1893, 2008", "remark": "The calculation holds the 4f electrons of Nd in the core, and so leaves out their moments."}, {"quantity": "ordered moment of Nd", "value": 1.74, "conditions": "roughly", "source": "quoted by Ramazashvili, arXiv:0809.1893, 2008", "remark": "The calculation holds the 4f electrons of Nd in the core, and so leaves out their moments."}], "calculated": {"the local density approximation": [{"method": "LDA", "program": "our DFT code", "values": {"magnetic order": "none", "spin moment of Nd": 0.0}, "volume_above_measured_percent": -3.6, "vCPU_hours": 0.016, "longest_run": "Our DFT code, LDA relaxation (7 atoms, 9×9×9 k-mesh, 6 steps): 5 s on 4 vCPUs (AMD EPYC)"}], "GGAs": [{"method": "AM05", "program": "VASP 6.6.1", "values": {"magnetic order": "none", "spin moment of Nd": 0.0}, "volume_above_measured_percent": -1.4}, {"method": "BLYP", "program": "our DFT code", "values": {"magnetic order": "none", "spin moment of Nd": 0.0}, "volume_above_measured_percent": 2.7, "vCPU_hours": 0.021, "longest_run": "Our DFT code, BLYP relaxation (7 atoms, 9×9×9 k-mesh, 6 steps): 5 s on 4 vCPUs (AMD EPYC)"}, {"method": "PBE", "program": "VASP 6.6.1", "values": {"magnetic order": "none", "spin moment of Nd": 0.0}, "volume_above_measured_percent": 0.3}, {"method": "PBE", "program": "our DFT code", "values": {"magnetic order": "none", "spin moment of Nd": 0.0}, "volume_above_measured_percent": 0.5, "vCPU_hours": 0.018, "longest_run": "Our DFT code, PBE relaxation (7 atoms, 9×9×9 k-mesh, 5 steps): 6 s on 4 vCPUs (AMD EPYC)"}, {"method": "PBEsol", "program": "our DFT code", "values": {"magnetic order": "none", "spin moment of Nd": 0.0}, "volume_above_measured_percent": -1.3, "vCPU_hours": 0.024, "longest_run": "Our DFT code, PBEsol relaxation (7 atoms, 9×9×9 k-mesh, 4 steps): 11 s on 4 vCPUs (AMD EPYC)"}, {"method": "PBEsol", "program": "VASP 6.6.1", "values": {"magnetic order": "none", "spin moment of Nd": 0.0}, "volume_above_measured_percent": -1.4}, {"method": "revPBE", "program": "our DFT code", "values": {"magnetic order": "none", "spin moment of Nd": 0.0}, "volume_above_measured_percent": 2.0, "vCPU_hours": 0.02, "longest_run": "Our DFT code, revPBE relaxation (7 atoms, 9×9×9 k-mesh, 6 steps): 6 s on 4 vCPUs (AMD EPYC)"}, {"method": "RPBE", "program": "our DFT code", "values": {"magnetic order": "none", "spin moment of Nd": 0.0}, "volume_above_measured_percent": 2.5, "vCPU_hours": 0.031, "longest_run": "Our DFT code, RPBE relaxation (7 atoms, 9×9×9 k-mesh, 6 steps): 16 s on 4 vCPUs (AMD EPYC)"}], "GGAs with dispersion forces": [{"method": "BEEF-vdW", "program": "VASP 6.6.1", "values": {"magnetic order": "none", "spin moment of Nd": 0.0}, "volume_above_measured_percent": 0.4}, {"method": "optB86b-vdW", "program": "VASP 6.6.1", "values": {"magnetic order": "none", "spin moment of Nd": 0.0}, "volume_above_measured_percent": 0.0}, {"method": "optB88-vdW", "program": "VASP 6.6.1", "values": {"magnetic order": "none", "spin moment of Nd": 0.0}, "volume_above_measured_percent": 0.4}, {"method": "PBE+D3", "program": "our DFT code", "values": {"magnetic order": "none", "spin moment of Nd": 0.0}, "volume_above_measured_percent": -1.7, "vCPU_hours": 0.02, "longest_run": "Our DFT code, PBE+D3 relaxation (7 atoms, 9×9×9 k-mesh, 4 steps): 6 s on 4 vCPUs (AMD EPYC)"}, {"method": "rev-vdW-DF2", "program": "VASP 6.6.1", "values": {"magnetic order": "none", "spin moment of Nd": 0.0}, "volume_above_measured_percent": -0.3}, {"method": "revPBE+D3", "program": "our DFT code", "values": {"magnetic order": "none", "spin moment of Nd": 0.0}, "volume_above_measured_percent": -2.2, "vCPU_hours": 0.022, "longest_run": "Our DFT code, revPBE+D3 relaxation (7 atoms, 9×9×9 k-mesh, 4 steps): 6 s on 4 vCPUs (AMD EPYC)"}, {"method": "rVV10", "program": "VASP 6.6.1", "values": {"magnetic order": "none", "spin moment of Nd": 0.0}, "volume_above_measured_percent": 0.9}, {"method": "vdW-DF-cx", "program": "VASP 6.6.1", "values": {"magnetic order": "none", "spin moment of Nd": 0.0}, "volume_above_measured_percent": -0.1}, {"method": "vdW-DF2", "program": "VASP 6.6.1", "values": {"magnetic order": "none", "spin moment of Nd": 0.0}, "volume_above_measured_percent": 3.0}, {"method": "vdW-DF3-opt2", "program": "VASP 6.6.1", "values": {"magnetic order": "none", "spin moment of Nd": 0.0}, "volume_above_measured_percent": -0.7}], "meta-GGAs": [{"method": "LAK", "program": "VASP 6.6.1", "values": {"magnetic order": "none", "spin moment of Nd": 0.0}, "volume_above_measured_percent": 1.1}, {"method": "MS2", "program": "VASP 6.6.1", "values": {"magnetic order": "none", "spin moment of Nd": 0.0}, "volume_above_measured_percent": -1.3}, {"method": "revTPSS", "program": "VASP 6.6.1", "values": {"magnetic order": "none", "spin moment of Nd": 0.0}, "volume_above_measured_percent": -1.1}, {"method": "r²SCAN", "program": "our DFT code", "values": {"magnetic order": "none", "spin moment of Nd": 0.0}, "volume_above_measured_percent": 0.1, "vCPU_hours": 0.054, "longest_run": "Our DFT code, r²SCAN relaxation (7 atoms, 9×9×9 k-mesh, 5 steps): 18 s on 4 vCPUs (Intel Xeon)"}, {"method": "r²SCAN", "program": "VASP 6.6.1", "values": {"magnetic order": "none", "spin moment of Nd": 0.0}, "volume_above_measured_percent": 0.0}, {"method": "r²SCAN+D3", "program": "our DFT code", "values": {"magnetic order": "none", "spin moment of Nd": 0.0}, "volume_above_measured_percent": -1.0, "vCPU_hours": 0.026, "longest_run": "Our DFT code, r²SCAN+D3 single point with band energies (7 atoms, 686 k-points, bands at 118 k-points): 7 s on 4 vCPUs (AMD EPYC)"}, {"method": "r²SCAN+D4", "program": "our DFT code", "values": {"magnetic order": "none", "spin moment of Nd": 0.0}, "volume_above_measured_percent": -0.8, "vCPU_hours": 0.023, "longest_run": "Our DFT code, r²SCAN+D4 relaxation (7 atoms, 9×9×9 k-mesh, 4 steps): 7 s on 4 vCPUs (AMD EPYC)"}, {"method": "r²SCAN+rVV10", "program": "our DFT code", "values": {"magnetic order": "none", "spin moment of Nd": 0.0}, "volume_above_measured_percent": -0.3, "vCPU_hours": 0.03, "longest_run": "Our DFT code, r²SCAN+rVV10 relaxation (7 atoms, 9×9×9 k-mesh, 5 steps): 8 s on 4 vCPUs (AMD EPYC)"}, {"method": "r²SCAN-L", "program": "VASP 6.6.1", "values": {"magnetic order": "none", "spin moment of Nd": 0.0}, "volume_above_measured_percent": 0.0}, {"method": "SCAN", "program": "VASP 6.6.1", "values": {"magnetic order": "none", "spin moment of Nd": 0.0}, "volume_above_measured_percent": -0.7}], "hybrid functionals": [{"method": "B3LYP", "program": "our DFT code", "values": {"magnetic order": "none", "spin moment of Nd": 0.0}, "volume_above_measured_percent": 0.9, "vCPU_hours": 0.29, "longest_run": "Our DFT code, B3LYP relaxation (7 atoms, 256 k-points, 4 steps): 58 s on 16 vCPUs (AMD EPYC)"}, {"method": "HSE06", "program": "our DFT code", "values": {"magnetic order": "none", "spin moment of Nd": 0.0}, "volume_above_measured_percent": -0.6, "vCPU_hours": 0.18, "longest_run": "Our DFT code, HSE06 relaxation (7 atoms, 256 k-points, 4 steps): 30 s on 16 vCPUs (AMD EPYC)"}, {"method": "HSE06+D3", "program": "our DFT code", "values": {"magnetic order": "none", "spin moment of Nd": 0.0}, "volume_above_measured_percent": -3.2, "vCPU_hours": 0.41, "longest_run": "Our DFT code, HSE06+D3 relaxation (7 atoms, 256 k-points, 5 steps): 84 s on 16 vCPUs (Intel Xeon)"}, {"method": "HSEsol", "program": "our DFT code", "values": {"magnetic order": "none", "spin moment of Nd": 0.0}, "volume_above_measured_percent": -1.8, "vCPU_hours": 0.27, "longest_run": "Our DFT code, HSEsol relaxation (7 atoms, 256 k-points, 5 steps): 54 s on 16 vCPUs (Intel Xeon)"}, {"method": "PBE0", "program": "our DFT code", "values": {"magnetic order": "none", "spin moment of Nd": 0.0}, "volume_above_measured_percent": -0.7, "vCPU_hours": 0.46, "longest_run": "Our DFT code, PBE0 relaxation (7 atoms, 256 k-points, 4 steps): 96 s on 16 vCPUs (Intel Xeon)"}, {"method": "r²SCAN0", "program": "our DFT code", "values": {"magnetic order": "none", "spin moment of Nd": 0.0}, "volume_above_measured_percent": -0.8, "vCPU_hours": 0.24, "longest_run": "Our DFT code, r²SCAN0 relaxation (7 atoms, 256 k-points, 4 steps): 47 s on 16 vCPUs (Intel Xeon)"}, {"method": "r²SCANh", "program": "our DFT code", "values": {"magnetic order": "none", "spin moment of Nd": 0.0}, "volume_above_measured_percent": -0.3, "vCPU_hours": 0.17, "longest_run": "Our DFT code, r²SCANh relaxation (7 atoms, 256 k-points, 4 steps): 30 s on 16 vCPUs (AMD EPYC)"}]}, "without_a_value": [{"methods": ["HSE06 in VASP"], "why": "Our set-up doesn't run it."}, {"methods": ["r²SCAN in ABINIT"], "why": "Our set-up doesn't run it."}, {"methods": ["OFR2 in VASP"], "why": "Our set-up doesn't run it."}, {"methods": ["linear response for U and V", "linear response for U and V in r²SCAN"], "why": "Our set-up doesn't run it: Linear response is set up here to give a U to the d shells of Sc to Cu, Y to Ag and Hf to Au, and this crystal has none of those."}]}